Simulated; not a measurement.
{"formula": "EuF3", "space_group": "Pnma", "property": "cell", "units": {"volume": "Å³ per atom", "a": "Å", "b": "Å", "c": "Å"}, "notes": ["The measured volume is a single paper's, mostly at room temperature, and other papers' can differ from it by 1 or 2%.", "A calculated cell leaves out zero-point and thermal expansion, unless its method names them.", "The starting structure is a measured one from the Crystallography Open Database, with 16 atoms in the primitive cell.", "Each ground state has the lowest of a few collinear magnetic orders, which needn't be the real crystal's.", "A method without structure_from relaxed the crystal itself. Its time sums all of its runs on this crystal, with any search of magnetic orders. A method with structure_from starts from that ground state, whose runs its time leaves out, and so does one with relaxed_again_from, which then relaxes the crystal by its own method. Runs on elements and free atoms, which many crystals share, are mostly left out too. Machines differ, so like runs' times can differ severalfold. K-points are counted before symmetry."], "notes_on_several_methods": [{"methods": ["LDA", "AM05", "BLYP", "PBE", "PBEsol", "revPBE", "RPBE", "BEEF-vdW", "optB86b-vdW", "optB88-vdW", "PBE+D3", "rev-vdW-DF2", "revPBE+D3", "rVV10", "vdW-DF-cx", "vdW-DF3-opt2"], "note": "The ground state's runs didn't search the filling of the open d or f shell, so a state of lower energy, perhaps with a gap, may have been missed."}, {"methods": ["r²SCAN", "r²SCAN+D3", "r²SCAN+D4", "r²SCAN+rVV10"], "note": "r²SCAN puts Eu's filled 4f levels too high, which narrows the gap of a compound of divalent Eu or closes it, and its volume can be 5% too small. It also binds trivalent Eu too weakly, by about 0.6 eV for each Eu atom beyond its usual error, in our test against measurement."}], "measured": [{"quantity": "volume", "value": 12.74, "conditions": "at an unlisted temperature", "source": "Journal of Alloys and Compounds 347, 1, 2002; COD 1532444"}, {"quantity": "a", "value": 6.616, "conditions": "at an unlisted temperature", "source": "Journal of Alloys and Compounds 347, 1, 2002; COD 1532444"}, {"quantity": "b", "value": 7.013, "conditions": "at an unlisted temperature", "source": "Journal of Alloys and Compounds 347, 1, 2002; COD 1532444"}, {"quantity": "c", "value": 4.392, "conditions": "at an unlisted temperature", "source": "Journal of Alloys and Compounds 347, 1, 2002; COD 1532444"}], "calculated": {"learned potentials": [{"method": "MACE-MPA-0 (a learned potential that was trained on PBE), at its own relaxed structure and not DFT's", "program": "UPET 0.3.1; MACE 0.3.16; ASE 3.30", "calculation": "a look by learned potentials", "values": {"volume": 13.21}, "minus_measured": {"volume": 0.47}, "vCPU_hours": 0.58, "longest_run": "The learned potentials MACE-MPA-0, PET-OMat and PET-OMATPES, relaxation in each (38 atoms): 63 s on 4 vCPUs (AMD EPYC)", "time_is_shared_with": ["PET-OMATPES", "PET-OMat"]}, {"method": "PET-OMat (a learned potential that was trained on PBE), at its own relaxed structure and not DFT's", "program": "UPET 0.3.1; MACE 0.3.16; ASE 3.30", "calculation": "a look by learned potentials", "values": {"volume": 13.67}, "minus_measured": {"volume": 0.93}, "vCPU_hours": 0.58, "longest_run": "The learned potentials MACE-MPA-0, PET-OMat and PET-OMATPES, relaxation in each (38 atoms): 63 s on 4 vCPUs (AMD EPYC)", "time_is_shared_with": ["PET-OMATPES", "MACE-MPA-0"]}, {"method": "PET-OMATPES (a learned potential that was trained on r²SCAN), at its own relaxed structure and not DFT's", "program": "UPET 0.3.1; MACE 0.3.16; ASE 3.30", "calculation": "a look by learned potentials", "values": {"volume": 12.72}, "minus_measured": {"volume": -0.02}, "vCPU_hours": 0.58, "longest_run": "The learned potentials MACE-MPA-0, PET-OMat and PET-OMATPES, relaxation in each (38 atoms): 63 s on 4 vCPUs (AMD EPYC)", "time_is_shared_with": ["PET-OMat", "MACE-MPA-0"]}], "the local density approximation": [{"method": "LDA", "program": "our DFT code", "values": {"volume": 12.02, "a": 6.517, "b": 6.9, "c": 4.278}, "minus_measured": {"volume": -0.72, "a": -0.099, "b": -0.113, "c": -0.114}, "volume_above_measured_percent": -5.6, "magnetic_order": "ferromagnetic", "vCPU_hours": 1.8, "longest_run": "Our DFT code, LDA single point (32 atoms, 224 k-points, spin-polarised): 72 s on 16 vCPUs (Intel Xeon)"}], "GGAs": [{"method": "AM05", "program": "VASP 6.6.1", "values": {"volume": 12.74, "a": 6.575, "b": 7.022, "c": 4.414}, "minus_measured": {"volume": 0.0, "a": -0.041, "b": 0.009, "c": 0.022}, "volume_above_measured_percent": 0.0, "magnetic_order": "ferromagnetic"}, {"method": "BLYP", "program": "our DFT code", "values": {"volume": 14.44, "a": 6.419, "b": 7.119, "c": 5.056}, "minus_measured": {"volume": 1.7, "a": -0.197, "b": 0.106, "c": 0.664}, "volume_above_measured_percent": 13.4, "magnetic_order": "ferromagnetic, undecided", "vCPU_hours": 12, "longest_run": "Our DFT code, BLYP relaxation (16 atoms, 200 k-points, spin-polarised, 23 steps): 12 min on 16 vCPUs (AMD EPYC)"}, {"method": "PBE", "program": "VASP 6.6.1", "values": {"volume": 13.22, "a": 6.682, "b": 7.11, "c": 4.453}, "minus_measured": {"volume": 0.48, "a": 0.066, "b": 0.097, "c": 0.061}, "volume_above_measured_percent": 3.8, "magnetic_order": "ferromagnetic"}, {"method": "PBE", "program": "our DFT code", "values": {"volume": 13.21, "a": 6.674, "b": 7.106, "c": 4.456}, "minus_measured": {"volume": 0.47, "a": 0.058, "b": 0.093, "c": 0.064}, "volume_above_measured_percent": 3.7, "magnetic_order": "ferromagnetic", "vCPU_hours": 2.2, "longest_run": "Our DFT code, PBE relaxation (64 atoms, 48 k-points, spin-polarised, 9 steps): 85 s on 16 vCPUs (AMD EPYC)"}, {"method": "PBEsol", "program": "our DFT code", "notes": ["PBEsol puts Eu's filled 4f levels too high, which narrows the gap of a compound of divalent Eu or closes it, and its volume can be 10% too small."], "values": {"volume": 12.55, "a": 6.589, "b": 6.993, "c": 4.359}, "minus_measured": {"volume": -0.19, "a": -0.027, "b": -0.02, "c": -0.033}, "volume_above_measured_percent": -1.4, "magnetic_order": "ferromagnetic", "vCPU_hours": 1.5, "longest_run": "Our DFT code, PBEsol single point (64 atoms, 108 k-points, spin-polarised): 47 s on 16 vCPUs (AMD EPYC)"}, {"method": "PBEsol", "program": "VASP 6.6.1", "values": {"volume": 12.56, "a": 6.592, "b": 6.995, "c": 4.357}, "minus_measured": {"volume": -0.18, "a": -0.024, "b": -0.018, "c": -0.035}, "volume_above_measured_percent": -1.4, "magnetic_order": "ferromagnetic"}, {"method": "revPBE", "program": "our DFT code", "caution": "Some of these results are doubtful; see the notes after them.", "values": {"volume": 14.68, "a": 6.401, "b": 7.149, "c": 5.134}, "minus_measured": {"volume": 1.94, "a": -0.215, "b": 0.136, "c": 0.742}, "volume_above_measured_percent": 15.3, "magnetic_order": "ferromagnetic, undecided", "vCPU_hours": 3.8, "longest_run": "Our DFT code, revPBE single point (16 atoms, 72 k-points, spin-polarised, light settings): 2.1 min on 4 vCPUs (AMD EPYC)", "notes_on_the_results": {"notes": ["Its relaxation moved far from the starting structure, so its bonding may differ from the real crystal's."]}}, {"method": "RPBE", "program": "our DFT code", "caution": "Some of these results are doubtful; see the notes after them.", "values": {"volume": 14.91, "a": 6.424, "b": 7.174, "c": 5.175}, "minus_measured": {"volume": 2.17, "a": -0.192, "b": 0.161, "c": 0.783}, "volume_above_measured_percent": 17.0, "magnetic_order": "ferromagnetic", "vCPU_hours": 5.8, "longest_run": "Our DFT code, RPBE relaxation (32 atoms, 192 k-points, spin-polarised, 5 steps): 5.0 min on 16 vCPUs (Intel Xeon)", "notes_on_the_results": {"notes": ["Its relaxation moved far from the starting structure, so its bonding may differ from the real crystal's."]}}], "GGAs with dispersion forces": [{"method": "BEEF-vdW", "program": "VASP 6.6.1", "values": {"volume": 14.43, "a": 6.468, "b": 7.138, "c": 5.002}, "minus_measured": {"volume": 1.69, "a": -0.148, "b": 0.125, "c": 0.61}, "volume_above_measured_percent": 13.3, "magnetic_order": "antiferromagnetic"}, {"method": "optB86b-vdW", "program": "VASP 6.6.1", "values": {"volume": 12.82, "a": 6.651, "b": 7.041, "c": 4.379}, "minus_measured": {"volume": 0.08, "a": 0.035, "b": 0.028, "c": -0.013}, "volume_above_measured_percent": 0.6, "magnetic_order": "ferromagnetic"}, {"method": "optB88-vdW", "program": "VASP 6.6.1", "values": {"volume": 12.93, "a": 6.678, "b": 7.061, "c": 4.386}, "minus_measured": {"volume": 0.19, "a": 0.062, "b": 0.048, "c": -0.006}, "volume_above_measured_percent": 1.5, "magnetic_order": "ferromagnetic"}, {"method": "PBE+D3", "program": "our DFT code", "values": {"volume": 12.97, "a": 6.66, "b": 7.066, "c": 4.41}, "minus_measured": {"volume": 0.23, "a": 0.044, "b": 0.053, "c": 0.018}, "volume_above_measured_percent": 1.8, "magnetic_order": "ferromagnetic", "vCPU_hours": 3.6, "longest_run": "Our DFT code, PBE+D3 relaxation (64 atoms, 48 k-points, spin-polarised, 9 steps): 3.9 min on 16 vCPUs (Intel Xeon)"}, {"method": "rev-vdW-DF2", "program": "VASP 6.6.1", "values": {"volume": 12.86, "a": 6.653, "b": 7.048, "c": 4.388}, "minus_measured": {"volume": 0.12, "a": 0.037, "b": 0.035, "c": -0.004}, "volume_above_measured_percent": 1.0, "magnetic_order": "ferromagnetic"}, {"method": "revPBE+D3", "program": "our DFT code", "values": {"volume": 13.21, "a": 6.672, "b": 7.105, "c": 4.46}, "minus_measured": {"volume": 0.47, "a": 0.056, "b": 0.092, "c": 0.068}, "volume_above_measured_percent": 3.7, "magnetic_order": "ferromagnetic", "vCPU_hours": 2.6, "longest_run": "Our DFT code, revPBE+D3 relaxation (32 atoms, 90 k-points, spin-polarised, 8 steps): 83 s on 16 vCPUs (AMD EPYC)"}, {"method": "rVV10", "program": "VASP 6.6.1", "values": {"volume": 13.07, "a": 6.7, "b": 7.089, "c": 4.403}, "minus_measured": {"volume": 0.33, "a": 0.084, "b": 0.076, "c": 0.011}, "volume_above_measured_percent": 2.6, "magnetic_order": "ferromagnetic, undecided"}, {"method": "vdW-DF-cx", "program": "VASP 6.6.1", "values": {"volume": 12.72, "a": 6.626, "b": 7.023, "c": 4.372}, "minus_measured": {"volume": -0.02, "a": 0.01, "b": 0.01, "c": -0.02}, "volume_above_measured_percent": -0.2, "magnetic_order": "ferromagnetic"}, {"method": "vdW-DF2", "program": "VASP 6.6.1", "values": {"volume": 13.73, "a": 6.78, "b": 7.198, "c": 4.502}, "minus_measured": {"volume": 0.99, "a": 0.164, "b": 0.185, "c": 0.11}, "volume_above_measured_percent": 7.8, "magnetic_order": "ferromagnetic"}, {"method": "vdW-DF3-opt2", "program": "VASP 6.6.1", "values": {"volume": 12.78, "a": 6.647, "b": 7.035, "c": 4.373}, "minus_measured": {"volume": 0.04, "a": 0.031, "b": 0.022, "c": -0.019}, "volume_above_measured_percent": 0.4, "magnetic_order": "ferromagnetic"}], "meta-GGAs": [{"method": "LAK", "program": "VASP 6.6.1", "values": {"volume": 12.95, "a": 6.697, "b": 7.066, "c": 4.379}, "minus_measured": {"volume": 0.21, "a": 0.081, "b": 0.053, "c": -0.013}, "volume_above_measured_percent": 1.7, "magnetic_order": "antiferromagnetic, undecided"}, {"method": "r²SCAN", "program": "our DFT code", "values": {"volume": 12.72, "a": 6.64, "b": 7.017, "c": 4.368}, "minus_measured": {"volume": -0.02, "a": 0.024, "b": 0.004, "c": -0.024}, "volume_above_measured_percent": -0.1, "magnetic_order": "ferromagnetic, undecided", "vCPU_hours": 3.3, "longest_run": "Our DFT code, r²SCAN relaxation (16 atoms, 90 k-points, spin-polarised, 7 steps): 88 s on 16 vCPUs (AMD EPYC)"}, {"method": "r²SCAN", "program": "ABINIT 10.8.3", "values": {"volume": 12.97, "a": 6.665, "b": 7.053, "c": 4.415}, "minus_measured": {"volume": 0.23, "a": 0.049, "b": 0.04, "c": 0.023}, "volume_above_measured_percent": 1.8, "magnetic_order": "ferromagnetic, undecided"}, {"method": "r²SCAN+D3", "program": "our DFT code", "values": {"volume": 12.62, "a": 6.632, "b": 7, "c": 4.35}, "minus_measured": {"volume": -0.12, "a": 0.016, "b": -0.013, "c": -0.042}, "volume_above_measured_percent": -0.9, "magnetic_order": "ferromagnetic, undecided", "vCPU_hours": 2.5, "longest_run": "Our DFT code, r²SCAN+D3 relaxation (32 atoms, 90 k-points, spin-polarised, 2 steps): 2.2 min on 16 vCPUs (AMD EPYC)"}, {"method": "r²SCAN+D4", "program": "our DFT code", "values": {"volume": 12.65, "a": 6.632, "b": 7.006, "c": 4.357}, "minus_measured": {"volume": -0.09, "a": 0.016, "b": -0.007, "c": -0.035}, "volume_above_measured_percent": -0.7, "magnetic_order": "ferromagnetic, undecided", "vCPU_hours": 3.1, "longest_run": "Our DFT code, r²SCAN+D4 relaxation (32 atoms, 90 k-points, spin-polarised, 3 steps): 2.6 min on 16 vCPUs (Intel Xeon)"}, {"method": "r²SCAN+rVV10", "program": "our DFT code", "values": {"volume": 12.56, "a": 6.624, "b": 6.99, "c": 4.338}, "minus_measured": {"volume": -0.18, "a": 0.008, "b": -0.023, "c": -0.054}, "volume_above_measured_percent": -1.4, "magnetic_order": "ferromagnetic, undecided", "vCPU_hours": 4.8, "longest_run": "Our DFT code, r²SCAN+rVV10 relaxation (16 atoms, 90 k-points, spin-polarised, 7 steps): 2.7 min on 16 vCPUs (AMD EPYC)"}], "hybrid functionals": [{"method": "B3LYP", "program": "our DFT code", "values": {"volume": 13.17, "a": 6.671, "b": 7.092, "c": 4.453}, "minus_measured": {"volume": 0.43, "a": 0.055, "b": 0.079, "c": 0.061}, "volume_above_measured_percent": 3.4, "magnetic_order": "ferromagnetic, undecided", "vCPU_hours": 25, "longest_run": "Our DFT code, B3LYP single point (32 atoms, 3×3×3 k-mesh, spin-polarised): 15 min on 32 vCPUs (AMD EPYC)"}, {"method": "HSE06", "program": "our DFT code", "values": {"volume": 12.84, "a": 6.632, "b": 7.031, "c": 4.406}, "minus_measured": {"volume": 0.1, "a": 0.016, "b": 0.018, "c": 0.014}, "volume_above_measured_percent": 0.8, "magnetic_order": "ferromagnetic, undecided", "vCPU_hours": 27, "longest_run": "Our DFT code, HSE06 single point (32 atoms, 3×3×3 k-mesh, spin-polarised): 18 min on 32 vCPUs (AMD EPYC)"}, {"method": "HSE06+D3", "program": "our DFT code", "values": {"volume": 12.58, "a": 6.605, "b": 6.987, "c": 4.362}, "minus_measured": {"volume": -0.16, "a": -0.011, "b": -0.026, "c": -0.03}, "volume_above_measured_percent": -1.2, "magnetic_order": "ferromagnetic, undecided", "vCPU_hours": 26, "longest_run": "Our DFT code, HSE06+D3 single point (32 atoms, 3×3×3 k-mesh, spin-polarised): 15 min on 32 vCPUs (AMD EPYC)"}, {"method": "HSEsol", "program": "our DFT code", "values": {"volume": 12.4, "a": 6.579, "b": 6.957, "c": 4.334}, "minus_measured": {"volume": -0.34, "a": -0.037, "b": -0.056, "c": -0.058}, "volume_above_measured_percent": -2.6, "magnetic_order": "ferromagnetic, undecided", "vCPU_hours": 110, "longest_run": "Our DFT code, HSEsol relaxation (32 atoms, 3×3×3 k-mesh, spin-polarised, 5 steps): 82 min on 32 vCPUs (AMD EPYC)"}, {"method": "PBE0", "program": "our DFT code", "values": {"volume": 12.83, "a": 6.634, "b": 7.029, "c": 4.402}, "minus_measured": {"volume": 0.09, "a": 0.018, "b": 0.016, "c": 0.01}, "volume_above_measured_percent": 0.7, "magnetic_order": "ferromagnetic, undecided", "vCPU_hours": 26, "longest_run": "Our DFT code, PBE0 single point (32 atoms, 3×3×3 k-mesh, spin-polarised): 18 min on 32 vCPUs (AMD EPYC)"}, {"method": "r²SCAN0", "program": "our DFT code", "values": {"volume": 12.59, "a": 6.618, "b": 6.989, "c": 4.354}, "minus_measured": {"volume": -0.15, "a": 0.002, "b": -0.024, "c": -0.038}, "volume_above_measured_percent": -1.2, "magnetic_order": "ferromagnetic, undecided", "vCPU_hours": 24, "longest_run": "Our DFT code, r²SCAN0 single point (32 atoms, 3×3×3 k-mesh, spin-polarised): 15 min on 32 vCPUs (AMD EPYC)"}, {"method": "r²SCANh", "program": "our DFT code", "values": {"volume": 12.66, "a": 6.63, "b": 7, "c": 4.366}, "minus_measured": {"volume": -0.08, "a": 0.014, "b": -0.013, "c": -0.026}, "volume_above_measured_percent": -0.6, "magnetic_order": "ferromagnetic, undecided", "vCPU_hours": 18, "longest_run": "Our DFT code, r²SCANh single point (32 atoms, 3×3×3 k-mesh, spin-polarised): 10 min on 32 vCPUs (AMD EPYC)"}]}, "without_a_value": [{"methods": ["SCAN in VASP"], "why": "Our set-up doesn't run it."}, {"methods": ["r²SCAN in VASP"], "why": "It gave no result. It was stopped before it finished."}, {"methods": ["revTPSS in VASP"], "why": "Our set-up doesn't run it."}, {"methods": ["MS2 in VASP"], "why": "Our set-up doesn't run it."}, {"methods": ["r²SCAN-L in VASP"], "why": "Our set-up doesn't run it."}, {"methods": ["OFR2 in VASP"], "why": "Our set-up doesn't run it."}]}